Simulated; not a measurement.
{"formula": "NbC", "space_group": "Fm-3m", "property": "stiffness", "units": {"bulk modulus": "GPa", "isotropic shear modulus": "GPa", "isotropic Young's modulus": "GPa", "hardness": "GPa"}, "notes": ["Crystals usually soften as they warm, so a modulus that is measured at room temperature tends to lie below the true one at 0 K.", "A hardness depends on the load, and on the sample's defects and grain size.", "The starting structure is a measured one from the Crystallography Open Database, with 2 atoms in the primitive cell.", "Each ground state has the lowest of a few collinear magnetic orders, which needn't be the real crystal's.", "A method without structure_from relaxed the crystal itself. Its time sums all of its runs on this crystal, with any search of magnetic orders. A method with structure_from starts from that ground state, whose runs its time leaves out, and so does one with relaxed_again_from, which then relaxes the crystal by its own method. Runs on elements and free atoms, which many crystals share, are mostly left out too. Machines differ, so like runs' times can differ severalfold. K-points are counted before symmetry."], "caution": "Some of these results are doubtful; see the notes after them.", "measured": [{"quantity": "bulk modulus", "value": 300, "conditions": "at room temperature", "source": "quoted by Lu et al., Acta Materialia, 2007"}, {"quantity": "isotropic shear modulus", "value": 198, "conditions": "at room temperature", "source": "quoted by Lu et al., Acta Materialia, 2007"}, {"quantity": "isotropic Young's modulus", "value": 488, "conditions": "at room temperature", "source": "quoted by Lu et al., Acta Materialia, 2007"}, {"quantity": "isotropic Poisson's ratio", "value": 0.22, "conditions": "at room temperature", "source": "quoted by Lu et al., Acta Materialia, 2007"}, {"quantity": "hardness", "value": 18, "conditions": "a Vickers hardness", "source": "quoted by Chen et al., arXiv:1102.4063, 2011"}], "calculated": {"the local density approximation": [{"method": "LDA", "program": "our DFT code", "structure_from": "LDA", "calculation": "small strains", "values": {"bulk modulus": 335, "isotropic shear modulus": 225, "isotropic Young's modulus": 551, "isotropic Poisson's ratio": 0.226}, "minus_measured": {"bulk modulus": 35, "isotropic shear modulus": 27, "isotropic Young's modulus": 63, "isotropic Poisson's ratio": 0.006}, "vCPU_hours": 0.067, "longest_run": "Our DFT code, LDA relaxation in a fixed cell for the elastic constants (2 atoms, 26×26×26 k-mesh, 1 step): 12 s on 16 vCPUs (Intel Xeon)"}], "GGAs": [{"method": "AM05", "program": "VASP 6.6.1", "structure_from": "AM05", "calculation": "small strains", "values": {"bulk modulus": 324, "isotropic shear modulus": 219, "isotropic Young's modulus": 537, "isotropic Poisson's ratio": 0.224}, "minus_measured": {"bulk modulus": 24, "isotropic shear modulus": 21, "isotropic Young's modulus": 49, "isotropic Poisson's ratio": 0.004}}, {"method": "BLYP", "program": "our DFT code", "structure_from": "BLYP", "calculation": "small strains", "values": {"bulk modulus": 274, "isotropic shear modulus": 186, "isotropic Young's modulus": 455, "isotropic Poisson's ratio": 0.223}, "minus_measured": {"bulk modulus": -26, "isotropic shear modulus": -12, "isotropic Young's modulus": -33, "isotropic Poisson's ratio": 0.003}, "vCPU_hours": 0.071, "longest_run": "Our DFT code, BLYP relaxation in a fixed cell for the elastic constants (2 atoms, 25×25×25 k-mesh, 1 step): 9 s on 16 vCPUs (Intel Xeon)"}, {"method": "PBE", "program": "our DFT code", "structure_from": "PBE", "calculation": "small strains", "values": {"bulk modulus": 302, "isotropic shear modulus": 205, "isotropic Young's modulus": 502, "isotropic Poisson's ratio": 0.223}, "minus_measured": {"bulk modulus": 2, "isotropic shear modulus": 7, "isotropic Young's modulus": 14, "isotropic Poisson's ratio": 0.003}, "vCPU_hours": 0.071, "longest_run": "Our DFT code, PBE relaxation in a fixed cell for the elastic constants (2 atoms, 26×26×26 k-mesh, 1 step): 12 s on 16 vCPUs (Intel Xeon)"}, {"method": "PBEsol", "program": "our DFT code", "structure_from": "PBEsol", "calculation": "small strains", "values": {"bulk modulus": 322, "isotropic shear modulus": 217, "isotropic Young's modulus": 532, "isotropic Poisson's ratio": 0.224}, "minus_measured": {"bulk modulus": 22, "isotropic shear modulus": 19, "isotropic Young's modulus": 44, "isotropic Poisson's ratio": 0.004}, "vCPU_hours": 0.04, "longest_run": "Our DFT code, PBEsol relaxation in a fixed cell for the elastic constants (2 atoms, 26×26×26 k-mesh, 1 step): 7 s on 16 vCPUs (Intel Xeon)"}, {"method": "revPBE", "program": "our DFT code", "structure_from": "revPBE", "calculation": "small strains", "values": {"bulk modulus": 294, "isotropic shear modulus": 200, "isotropic Young's modulus": 490, "isotropic Poisson's ratio": 0.222}, "minus_measured": {"bulk modulus": -6, "isotropic shear modulus": 2, "isotropic Young's modulus": 2, "isotropic Poisson's ratio": 0.002}, "vCPU_hours": 0.022, "longest_run": "Our DFT code, revPBE relaxation in a fixed cell for the elastic constants (2 atoms, 26×26×26 k-mesh, 1 step): 3 s on 16 vCPUs (AMD EPYC)"}, {"method": "RPBE", "program": "our DFT code", "structure_from": "RPBE", "calculation": "small strains", "values": {"bulk modulus": 290, "isotropic shear modulus": 199, "isotropic Young's modulus": 486, "isotropic Poisson's ratio": 0.221}, "minus_measured": {"bulk modulus": -10, "isotropic shear modulus": 1, "isotropic Young's modulus": -2, "isotropic Poisson's ratio": 0.001}, "vCPU_hours": 0.027, "longest_run": "Our DFT code, RPBE relaxation in a fixed cell for the elastic constants (2 atoms, 26×26×26 k-mesh, 1 step): 3 s on 16 vCPUs (AMD EPYC)"}], "GGAs with dispersion forces": [{"method": "BEEF-vdW", "program": "VASP 6.6.1", "structure_from": "BEEF-vdW", "calculation": "small strains", "values": {"bulk modulus": 298, "isotropic shear modulus": 203, "isotropic Young's modulus": 497, "isotropic Poisson's ratio": 0.222}, "minus_measured": {"bulk modulus": -2, "isotropic shear modulus": 5, "isotropic Young's modulus": 9, "isotropic Poisson's ratio": 0.002}}, {"method": "optB86b-vdW", "program": "VASP 6.6.1", "structure_from": "optB86b-vdW", "calculation": "small strains", "values": {"bulk modulus": 310, "isotropic shear modulus": 210, "isotropic Young's modulus": 514, "isotropic Poisson's ratio": 0.224}, "minus_measured": {"bulk modulus": 10, "isotropic shear modulus": 12, "isotropic Young's modulus": 26, "isotropic Poisson's ratio": 0.004}}, {"method": "optB88-vdW", "program": "VASP 6.6.1", "structure_from": "optB88-vdW", "calculation": "small strains", "values": {"bulk modulus": 300, "isotropic shear modulus": 203, "isotropic Young's modulus": 497, "isotropic Poisson's ratio": 0.224}, "minus_measured": {"bulk modulus": 0, "isotropic shear modulus": 5, "isotropic Young's modulus": 9, "isotropic Poisson's ratio": 0.004}}, {"method": "PBE+D3", "program": "our DFT code", "structure_from": "PBE+D3", "calculation": "small strains", "values": {"bulk modulus": 318, "isotropic shear modulus": 218, "isotropic Young's modulus": 532, "isotropic Poisson's ratio": 0.221}, "minus_measured": {"bulk modulus": 18, "isotropic shear modulus": 20, "isotropic Young's modulus": 44, "isotropic Poisson's ratio": 0.001}, "vCPU_hours": 0.044, "longest_run": "Our DFT code, PBE+D3 relaxation in a fixed cell for the elastic constants (2 atoms, 26×26×26 k-mesh, 1 step): 7 s on 16 vCPUs (Intel Xeon)"}, {"method": "rev-vdW-DF2", "program": "VASP 6.6.1", "structure_from": "rev-vdW-DF2", "calculation": "small strains", "values": {"bulk modulus": 309, "isotropic shear modulus": 210, "isotropic Young's modulus": 513, "isotropic Poisson's ratio": 0.223}, "minus_measured": {"bulk modulus": 9, "isotropic shear modulus": 12, "isotropic Young's modulus": 25, "isotropic Poisson's ratio": 0.003}}, {"method": "revPBE+D3", "program": "our DFT code", "structure_from": "revPBE+D3", "calculation": "small strains", "values": {"bulk modulus": 324, "isotropic shear modulus": 225, "isotropic Young's modulus": 548, "isotropic Poisson's ratio": 0.218}, "minus_measured": {"bulk modulus": 24, "isotropic shear modulus": 27, "isotropic Young's modulus": 60, "isotropic Poisson's ratio": -0.002}, "vCPU_hours": 0.053, "longest_run": "Our DFT code, revPBE+D3 relaxation in a fixed cell for the elastic constants (2 atoms, 26×26×26 k-mesh, 1 step): 8 s on 16 vCPUs (Intel Xeon)"}, {"method": "rVV10", "program": "VASP 6.6.1", "structure_from": "rVV10", "calculation": "small strains", "values": {"bulk modulus": 287, "isotropic shear modulus": 194, "isotropic Young's modulus": 475, "isotropic Poisson's ratio": 0.224}, "minus_measured": {"bulk modulus": -13, "isotropic shear modulus": -4, "isotropic Young's modulus": -13, "isotropic Poisson's ratio": 0.004}}, {"method": "vdW-DF-cx", "program": "VASP 6.6.1", "structure_from": "vdW-DF-cx", "calculation": "small strains", "values": {"bulk modulus": 316, "isotropic shear modulus": 214, "isotropic Young's modulus": 524, "isotropic Poisson's ratio": 0.224}, "minus_measured": {"bulk modulus": 16, "isotropic shear modulus": 16, "isotropic Young's modulus": 36, "isotropic Poisson's ratio": 0.004}}, {"method": "vdW-DF2", "program": "VASP 6.6.1", "structure_from": "vdW-DF2", "calculation": "small strains", "values": {"bulk modulus": 259, "isotropic shear modulus": 176, "isotropic Young's modulus": 431, "isotropic Poisson's ratio": 0.223}, "minus_measured": {"bulk modulus": -41, "isotropic shear modulus": -22, "isotropic Young's modulus": -57, "isotropic Poisson's ratio": 0.003}}, {"method": "vdW-DF3-opt2", "program": "VASP 6.6.1", "structure_from": "vdW-DF3-opt2", "calculation": "small strains", "values": {"bulk modulus": 311, "isotropic shear modulus": 211, "isotropic Young's modulus": 517, "isotropic Poisson's ratio": 0.223}, "minus_measured": {"bulk modulus": 11, "isotropic shear modulus": 13, "isotropic Young's modulus": 29, "isotropic Poisson's ratio": 0.003}}], "meta-GGAs": [{"method": "LAK", "program": "VASP 6.6.1", "structure_from": "LAK", "calculation": "small strains", "values": {"bulk modulus": 301, "isotropic shear modulus": 211, "isotropic Young's modulus": 513, "isotropic Poisson's ratio": 0.216}, "minus_measured": {"bulk modulus": 1, "isotropic shear modulus": 13, "isotropic Young's modulus": 25, "isotropic Poisson's ratio": -0.004}}, {"method": "MS2", "program": "VASP 6.6.1", "structure_from": "MS2", "calculation": "small strains", "values": {"bulk modulus": 318, "isotropic shear modulus": 219, "isotropic Young's modulus": 534, "isotropic Poisson's ratio": 0.22}, "minus_measured": {"bulk modulus": 18, "isotropic shear modulus": 21, "isotropic Young's modulus": 46, "isotropic Poisson's ratio": 0.0}}, {"method": "OFR2", "program": "VASP 6.6.1", "structure_from": "OFR2", "calculation": "small strains", "values": {"bulk modulus": 310, "isotropic shear modulus": 209, "isotropic Young's modulus": 512, "isotropic Poisson's ratio": 0.225}, "minus_measured": {"bulk modulus": 10, "isotropic shear modulus": 11, "isotropic Young's modulus": 24, "isotropic Poisson's ratio": 0.005}}, {"method": "revTPSS", "program": "VASP 6.6.1", "structure_from": "revTPSS", "calculation": "small strains", "values": {"bulk modulus": 313, "isotropic shear modulus": 214, "isotropic Young's modulus": 523, "isotropic Poisson's ratio": 0.221}, "minus_measured": {"bulk modulus": 13, "isotropic shear modulus": 16, "isotropic Young's modulus": 35, "isotropic Poisson's ratio": 0.001}}, {"method": "r²SCAN", "program": "our DFT code", "structure_from": "r²SCAN", "calculation": "small strains", "values": {"bulk modulus": 313, "isotropic shear modulus": 215, "isotropic Young's modulus": 524, "isotropic Poisson's ratio": 0.221}, "minus_measured": {"bulk modulus": 13, "isotropic shear modulus": 17, "isotropic Young's modulus": 36, "isotropic Poisson's ratio": 0.001}, "vCPU_hours": 0.066, "longest_run": "Our DFT code, r²SCAN relaxation in a fixed cell for the elastic constants (2 atoms, 26×26×26 k-mesh, 1 step): 37 s on 4 vCPUs (Intel Xeon 6975P-C)"}, {"method": "r²SCAN", "program": "VASP 6.6.1", "structure_from": "r²SCAN", "calculation": "small strains", "values": {"bulk modulus": 312, "isotropic shear modulus": 215, "isotropic Young's modulus": 524, "isotropic Poisson's ratio": 0.22}, "minus_measured": {"bulk modulus": 12, "isotropic shear modulus": 17, "isotropic Young's modulus": 36, "isotropic Poisson's ratio": 0.0}}, {"method": "r²SCAN+D3", "program": "our DFT code", "structure_from": "r²SCAN+D3", "calculation": "small strains", "values": {"bulk modulus": 320, "isotropic shear modulus": 221, "isotropic Young's modulus": 539, "isotropic Poisson's ratio": 0.22}, "minus_measured": {"bulk modulus": 20, "isotropic shear modulus": 23, "isotropic Young's modulus": 51, "isotropic Poisson's ratio": 0.0}, "vCPU_hours": 0.067, "longest_run": "Our DFT code, r²SCAN+D3 relaxation in a fixed cell for the elastic constants (2 atoms, 26×26×26 k-mesh, 1 step): 8 s on 16 vCPUs (AMD EPYC)"}, {"method": "r²SCAN+D4", "program": "our DFT code", "structure_from": "r²SCAN+D4", "calculation": "small strains", "values": {"bulk modulus": 317, "isotropic shear modulus": 218, "isotropic Young's modulus": 532, "isotropic Poisson's ratio": 0.22}, "minus_measured": {"bulk modulus": 17, "isotropic shear modulus": 20, "isotropic Young's modulus": 44, "isotropic Poisson's ratio": 0.0}, "vCPU_hours": 0.13, "longest_run": "Our DFT code, r²SCAN+D4 relaxation in a fixed cell for the elastic constants (2 atoms, 26×26×26 k-mesh, 1 step): 20 s on 16 vCPUs (Intel Xeon)"}, {"method": "r²SCAN+rVV10", "program": "our DFT code", "structure_from": "r²SCAN+rVV10", "calculation": "small strains", "values": {"bulk modulus": 317, "isotropic shear modulus": 218, "isotropic Young's modulus": 532, "isotropic Poisson's ratio": 0.221}, "minus_measured": {"bulk modulus": 17, "isotropic shear modulus": 20, "isotropic Young's modulus": 44, "isotropic Poisson's ratio": 0.001}, "vCPU_hours": 0.049, "longest_run": "Our DFT code, r²SCAN+rVV10 relaxation in a fixed cell for the elastic constants (2 atoms, 26×26×26 k-mesh, 1 step): 6 s on 16 vCPUs (AMD EPYC)"}, {"method": "SCAN", "program": "VASP 6.6.1", "structure_from": "SCAN", "calculation": "small strains", "values": {"bulk modulus": 315, "isotropic shear modulus": 217, "isotropic Young's modulus": 529, "isotropic Poisson's ratio": 0.22}, "minus_measured": {"bulk modulus": 15, "isotropic shear modulus": 19, "isotropic Young's modulus": 41, "isotropic Poisson's ratio": 0.0}}], "hybrid functionals": [{"method": "HSE06", "program": "our DFT code", "structure_from": "HSE06", "calculation": "small strains in HSE06", "notes": ["Our DFT code strained the relaxed crystal in HSE06. Its stresses are corrected for a coarse k-mesh by runs of r²SCAN."], "caution": "Some of these results are doubtful; see the notes after them.", "values": {"bulk modulus": 332, "isotropic shear modulus": 234, "isotropic Young's modulus": 568, "isotropic Poisson's ratio": 0.215}, "minus_measured": {"bulk modulus": 32, "isotropic shear modulus": 36, "isotropic Young's modulus": 80, "isotropic Poisson's ratio": -0.005}, "vCPU_hours": 2.3, "longest_run": "Our DFT code, HSE06 relaxation in a fixed cell for the elastic constants (2 atoms, 2,000 k-points, 1 step): 4.1 min on 16 vCPUs (Intel Xeon)", "notes_on_the_results": {"notes": ["With 2,744 k-points on the coarse mesh in place of 2,000, the bulk and shear moduli are 332 and 232 GPa, and single strains' stiffnesses move by up to 2%."]}}, {"method": "HSE06+D3", "program": "our DFT code", "structure_from": "HSE06+D3", "calculation": "small strains in HSE06", "notes": ["Our DFT code strained the relaxed crystal in HSE06+D3. Its stresses are corrected for a coarse k-mesh by runs of r²SCAN+rVV10."], "caution": "Some of these results are doubtful; see the notes after them.", "values": {"bulk modulus": 354, "isotropic shear modulus": 251, "isotropic Young's modulus": 610, "isotropic Poisson's ratio": 0.213}, "minus_measured": {"bulk modulus": 54, "isotropic shear modulus": 53, "isotropic Young's modulus": 122, "isotropic Poisson's ratio": -0.007}, "vCPU_hours": 1.9, "longest_run": "Our DFT code, HSE06+D3 single point for the elastic constants (2 atoms, 14×14×14 k-mesh): 2.4 min on 16 vCPUs (AMD EPYC)", "notes_on_the_results": {"notes": ["With 2,744 k-points on the coarse mesh in place of 2,000, the bulk and shear moduli are 353 and 249 GPa, and single strains' stiffnesses move by up to 2%."]}}, {"method": "HSEsol", "program": "our DFT code", "structure_from": "HSEsol", "calculation": "small strains in a hybrid", "notes": ["Our DFT code strained the relaxed crystal in HSEsol. Its stresses are corrected for a coarse k-mesh by runs of r²SCAN."], "caution": "Some of these results are doubtful; see the notes after them.", "values": {"bulk modulus": 345, "isotropic shear modulus": 241, "isotropic Young's modulus": 587, "isotropic Poisson's ratio": 0.216}, "minus_measured": {"bulk modulus": 45, "isotropic shear modulus": 43, "isotropic Young's modulus": 99, "isotropic Poisson's ratio": -0.004}, "vCPU_hours": 1.1, "longest_run": "Our DFT code, HSEsol single point for the elastic constants (2 atoms, 14×14×14 k-mesh): 60 s on 16 vCPUs (Intel Xeon)", "notes_on_the_results": {"notes": ["With 2,744 k-points on the coarse mesh in place of 2,000, the bulk and shear moduli are 345 and 240 GPa, and single strains' stiffnesses move by up to 2%."]}}, {"method": "PBE0", "program": "our DFT code", "structure_from": "PBE0", "calculation": "small strains in a hybrid", "notes": ["Our DFT code strained the relaxed crystal in PBE0. Its stresses are corrected for a coarse k-mesh by runs of r²SCAN.", "With unscreened exchange a metal's shear constants may be further off."], "caution": "Some of these results are doubtful; see the notes after them.", "values": {"bulk modulus": 334, "isotropic shear modulus": 236, "isotropic Young's modulus": 573, "isotropic Poisson's ratio": 0.215}, "minus_measured": {"bulk modulus": 34, "isotropic shear modulus": 38, "isotropic Young's modulus": 85, "isotropic Poisson's ratio": -0.005}, "vCPU_hours": 1.1, "longest_run": "Our DFT code, PBE0 single point for the elastic constants (2 atoms, 14×14×14 k-mesh): 75 s on 16 vCPUs (AMD EPYC)", "notes_on_the_results": {"notes": ["With 2,744 k-points on the coarse mesh in place of 2,000, the bulk and shear moduli are 333 and 233 GPa, and single strains' stiffnesses move by up to 6%."]}}, {"method": "r²SCANh", "program": "our DFT code", "structure_from": "r²SCANh", "calculation": "small strains in a hybrid", "notes": ["Our DFT code strained the relaxed crystal in r²SCANh. Its stresses are corrected for a coarse k-mesh by runs of r²SCAN.", "With unscreened exchange a metal's shear constants may be further off."], "caution": "Some of these results are doubtful; see the notes after them.", "values": {"bulk modulus": 323, "isotropic shear modulus": 225, "isotropic Young's modulus": 549, "isotropic Poisson's ratio": 0.217}, "minus_measured": {"bulk modulus": 23, "isotropic shear modulus": 27, "isotropic Young's modulus": 61, "isotropic Poisson's ratio": -0.003}, "vCPU_hours": 1.5, "longest_run": "Our DFT code, r²SCANh single point for the elastic constants (2 atoms, 14×14×14 k-mesh): 95 s on 16 vCPUs (Intel Xeon)", "notes_on_the_results": {"notes": ["With 2,744 k-points on the coarse mesh in place of 2,000, the bulk and shear moduli are 323 and 224 GPa, and single strains' stiffnesses move by up to 2%."]}}]}, "without_a_value": [{"methods": ["small strains in a hybrid, on B3LYP in our DFT code"], "why": "It ran, and gave no value of this that we count. Its report says: There are no reliable elastic constants in B3LYP. A strained cell lies 1.6 meV per atom lower than it would if its stress were linear in the strain, so the stresses give no reliable elastic constants. That can happen where a strain lets an open shell's orbitals or spins settle into another state, or where the crystal is near an instability."}], "notes_on_the_results": {"notes_on_several_methods": [{"methods": ["HSE06", "HSE06+D3", "HSEsol", "PBE0", "r²SCAN0", "r²SCANh"], "note": "r²SCAN has next to no gap there, so that correction is rough."}]}}